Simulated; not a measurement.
{"formula": "Ti2O3", "space_group": "R-3c", "property": "formation and cohesive energy", "units": {"formation energy": "eV per atom", "cohesive energy": "eV per atom"}, "notes": ["A measured enthalpy of formation is usually for about 298 K, and from the elements in their standard states. It includes zero-point motion and the heat that the compound and its elements take up from 0 K, which a calculated formation energy leaves out.", "The measured volume is a single paper's, mostly at room temperature, and other papers' can differ from it by 1 or 2%.", "The starting structure is a measured one from the Crystallography Open Database, with 10 atoms in the primitive cell.", "The ground states with a U are in r²SCAN+U (U = 1.4 eV on Ti).", "Each ground state has the lowest of a few collinear magnetic orders, which needn't be the real crystal's.", "A method without structure_from relaxed the crystal itself. Its time sums all of its runs on this crystal, with any search of magnetic orders. A method with structure_from starts from that ground state, whose runs its time leaves out, and so does one with relaxed_again_from, which then relaxes the crystal by its own method. Runs on elements and free atoms, which many crystals share, are mostly left out too. Machines differ, so like runs' times can differ severalfold. K-points are counted before symmetry."], "measured": [{"quantity": "enthalpy of formation", "value": -3.153, "conditions": "at room temperature, taken here to be of the form with space group R-3c", "source": "quoted by Friedrich et al., arXiv:1811.08952, 2018"}, {"quantity": "cohesive energy", "value": 6.66, "conditions": "as an enthalpy, which we made from the first enthalpy of formation above and the elements' measured enthalpies of atomisation at 298 K", "source": "for the elements, Cox et al., CODATA Key Values for Thermodynamics, 1989", "remark": "Vibrations, and the free atoms' spin–orbit coupling, usually put such a value below the cohesive energy that is calculated without them, most of all with light or with heavy elements."}], "calculated": {"learned potentials": [{"method": "MACE-MPA-0 (a learned potential that was trained on PBE), at its own relaxed structure and not DFT's", "program": "UPET 0.3.1; MACE 0.3.16; ASE 3.30", "values": {"formation energy": -2.816}, "minus_measured": {"formation energy": 0.337}, "vCPU_hours": 1.1, "longest_run": "The learned potentials MACE-MPA-0, PET-MAD, PET-OMat and PET-OMATPES, relaxation in each (49 atoms): 60 s on 4 vCPUs (AMD EPYC)", "time_is_shared_with": ["PET-OMATPES", "PET-OMat"]}, {"method": "PET-OMat (a learned potential that was trained on PBE), at its own relaxed structure and not DFT's", "program": "UPET 0.3.1; MACE 0.3.16; ASE 3.30", "values": {"formation energy": -2.864}, "minus_measured": {"formation energy": 0.289}, "vCPU_hours": 1.1, "longest_run": "The learned potentials MACE-MPA-0, PET-MAD, PET-OMat and PET-OMATPES, relaxation in each (49 atoms): 60 s on 4 vCPUs (AMD EPYC)", "time_is_shared_with": ["PET-OMATPES", "MACE-MPA-0"]}, {"method": "PET-OMATPES (a learned potential that was trained on r²SCAN), at its own relaxed structure and not DFT's", "program": "UPET 0.3.1; MACE 0.3.16; ASE 3.30", "values": {"formation energy": -3.152}, "minus_measured": {"formation energy": 0.001}, "vCPU_hours": 1.1, "longest_run": "The learned potentials MACE-MPA-0, PET-MAD, PET-OMat and PET-OMATPES, relaxation in each (49 atoms): 60 s on 4 vCPUs (AMD EPYC)", "time_is_shared_with": ["PET-OMat", "MACE-MPA-0"]}], "the local density approximation": [{"method": "LDA", "program": "our DFT code", "notes": ["Its PAW files were made for PBE, and in tests two programs' LDA formation energies typically differed by 0.01 eV per atom, and by 0.02 in oxides."], "values": {"formation energy": -3.292}, "minus_measured": {"formation energy": -0.139}, "volume_above_measured_percent": -5.2, "magnetic_order": "none", "vCPU_hours": 0.14, "longest_run": "Our DFT code, LDA single point (10 atoms, 6×6×6 k-mesh, spin-polarised, light settings): 18 s on 4 vCPUs (Intel Xeon)"}], "GGAs": [{"method": "BLYP", "program": "our DFT code", "values": {"formation energy": -3.022}, "minus_measured": {"formation energy": 0.131}, "volume_above_measured_percent": 3.6, "magnetic_order": "none", "vCPU_hours": 0.14, "longest_run": "Our DFT code, BLYP relaxation (10 atoms, 432 k-points, 9 steps): 24 s on 4 vCPUs (AMD EPYC)"}, {"method": "PBE", "program": "VASP 6.6.1", "values": {"formation energy": -2.891}, "minus_measured": {"formation energy": 0.262}, "volume_above_measured_percent": 0.7, "magnetic_order": "none"}, {"method": "PBE", "program": "our DFT code", "values": {"formation energy": -2.885}, "minus_measured": {"formation energy": 0.268}, "volume_above_measured_percent": 0.8, "magnetic_order": "none", "vCPU_hours": 0.28, "longest_run": "Our DFT code, PBE single point (20 atoms, 108 k-points, spin-polarised, light settings): 46 s on 4 vCPUs (AMD EPYC)"}, {"method": "PBEsol", "program": "our DFT code", "values": {"formation energy": -3.001}, "minus_measured": {"formation energy": 0.152}, "volume_above_measured_percent": -2.6, "magnetic_order": "none", "vCPU_hours": 0.15, "longest_run": "Our DFT code, PBEsol relaxation (10 atoms, 432 k-points, 6 steps): 30 s on 4 vCPUs (AMD EPYC)"}, {"method": "PBEsol", "program": "VASP 6.6.1", "values": {"formation energy": -3.011}, "minus_measured": {"formation energy": 0.142}, "volume_above_measured_percent": -2.6, "magnetic_order": "none"}, {"method": "revPBE", "program": "our DFT code", "values": {"formation energy": -2.715}, "minus_measured": {"formation energy": 0.438}, "volume_above_measured_percent": 2.5, "magnetic_order": "none", "vCPU_hours": 0.16, "longest_run": "Our DFT code, revPBE single point (20 atoms, 100 k-points, spin-polarised, light settings): 24 s on 4 vCPUs (AMD EPYC)"}, {"method": "RPBE", "program": "our DFT code", "values": {"formation energy": -2.695}, "minus_measured": {"formation energy": 0.458}, "volume_above_measured_percent": 3.2, "magnetic_order": "none", "vCPU_hours": 0.19, "longest_run": "Our DFT code, RPBE relaxation (10 atoms, 432 k-points, 8 steps): 40 s on 4 vCPUs (AMD EPYC)"}], "GGAs with dispersion forces": [{"method": "BEEF-vdW", "program": "VASP 6.6.1", "values": {"formation energy": -2.883}, "minus_measured": {"formation energy": 0.27}, "volume_above_measured_percent": 1.6, "magnetic_order": "none"}, {"method": "optB86b-vdW", "program": "VASP 6.6.1", "values": {"formation energy": -3.106}, "minus_measured": {"formation energy": 0.047}, "volume_above_measured_percent": -1.1, "magnetic_order": "none"}, {"method": "optB88-vdW", "program": "VASP 6.6.1", "values": {"formation energy": -3.193}, "minus_measured": {"formation energy": -0.04}, "volume_above_measured_percent": -0.1, "magnetic_order": "none"}, {"method": "PBE+D3", "program": "our DFT code", "values": {"formation energy": -2.93}, "minus_measured": {"formation energy": 0.223}, "volume_above_measured_percent": -1.4, "magnetic_order": "none", "vCPU_hours": 0.27, "longest_run": "Our DFT code, PBE+D3 single point (20 atoms, 108 k-points, spin-polarised, light settings): 42 s on 4 vCPUs (AMD EPYC)"}, {"method": "rev-vdW-DF2", "program": "VASP 6.6.1", "values": {"formation energy": -3.094}, "minus_measured": {"formation energy": 0.059}, "volume_above_measured_percent": -0.9, "magnetic_order": "none"}, {"method": "revPBE+D3", "program": "our DFT code", "values": {"formation energy": -2.815}, "minus_measured": {"formation energy": 0.338}, "volume_above_measured_percent": -1.9, "magnetic_order": "none", "vCPU_hours": 0.19, "longest_run": "Our DFT code, revPBE+D3 single point (20 atoms, 108 k-points, spin-polarised, light settings): 28 s on 4 vCPUs (Intel Xeon)"}, {"method": "rVV10", "program": "VASP 6.6.1", "values": {"formation energy": -3.097}, "minus_measured": {"formation energy": 0.056}, "volume_above_measured_percent": 2.0, "magnetic_order": "none"}, {"method": "vdW-DF-cx", "program": "VASP 6.6.1", "values": {"formation energy": -3.056}, "minus_measured": {"formation energy": 0.097}, "volume_above_measured_percent": -2.0, "magnetic_order": "none"}, {"method": "vdW-DF2", "program": "VASP 6.6.1", "values": {"formation energy": -3.203}, "minus_measured": {"formation energy": -0.05}, "volume_above_measured_percent": 5.5, "magnetic_order": "none"}, {"method": "vdW-DF3-opt2", "program": "VASP 6.6.1", "values": {"formation energy": -3.133}, "minus_measured": {"formation energy": 0.02}, "volume_above_measured_percent": -1.3, "magnetic_order": "none"}, {"method": "BEEF-vdW, with its ensemble's spread", "program": "VASP 6.6.1", "relaxed_again_from": "r²SCAN+U", "uncertainty_of_the_calculation": {"formation energy": 0.3}, "values": {"formation energy": -2.883}, "minus_measured": {"formation energy": 0.27}, "notes_on_the_results": {"notes": ["Its relaxed structure has space group C2/c, to within 0.1 Å."]}}], "meta-GGAs": [{"method": "LAK", "program": "VASP 6.6.1", "notes": ["Its formation energy is from ω-Ti (space group P6/mmm, ferrimagnetic in LAK, unlike the real metal; LAK puts this form 16 meV per atom lower than hcp Ti) and O₂ molecules.", "The ground state's runs didn't search the filling of the open d or f shell, so a state of lower energy, perhaps with a gap, may have been missed."], "values": {"formation energy": -3.157}, "minus_measured": {"formation energy": -0.004}, "volume_above_measured_percent": 1.6, "magnetic_order": "antiferromagnetic, undecided"}, {"method": "MS2", "program": "VASP 6.6.1", "values": {"formation energy": -3.017}, "minus_measured": {"formation energy": 0.136}, "volume_above_measured_percent": -1.3, "magnetic_order": "none"}, {"method": "revTPSS", "program": "VASP 6.6.1", "notes": ["In our tests this functional took one or more elements, which it isn't run on, to energies that seem too low by over 0.1 eV per atom. A compound could do the same."], "values": {"formation energy": -2.94}, "minus_measured": {"formation energy": 0.213}, "volume_above_measured_percent": -0.7, "magnetic_order": "none"}, {"method": "r²SCAN", "program": "our DFT code", "notes": ["Its formation energy is from ω-Ti (space group P6/mmm, lower in r²SCAN than its usual form) and O₂ molecules."], "values": {"formation energy": -3.164, "cohesive energy": 6.74}, "minus_measured": {"formation energy": -0.011, "cohesive energy": 0.08}, "volume_above_measured_percent": -1.2, "magnetic_order": "none", "vCPU_hours": 0.43, "longest_run": "Our DFT code, r²SCAN relaxation (10 atoms, 432 k-points, 5 steps): 25 s on 16 vCPUs (AMD EPYC)"}, {"method": "r²SCAN", "program": "VASP 6.6.1", "notes": ["Its formation energy is from ω-Ti (space group P6/mmm, lower in r²SCAN than its usual form) and O₂ molecules."], "values": {"formation energy": -3.18, "cohesive energy": 6.73}, "minus_measured": {"formation energy": -0.027, "cohesive energy": 0.07}, "volume_above_measured_percent": -1.3, "magnetic_order": "none"}, {"method": "r²SCAN", "program": "ABINIT 10.8.3", "notes": ["Its formation energy is from ω-Ti (space group P6/mmm, lower in r²SCAN than its usual form) and O₂ molecules.", "With this program's PAW files, the formation energies of some oxides, nitrides and fluorides lay 0.04 to 0.07 eV per atom from another program's in tests."], "values": {"formation energy": -3.155}, "minus_measured": {"formation energy": -0.002}, "volume_above_measured_percent": -0.8, "magnetic_order": "none"}, {"method": "r²SCAN+D3", "program": "our DFT code", "values": {"formation energy": -3.19}, "minus_measured": {"formation energy": -0.037}, "volume_above_measured_percent": -2.2, "magnetic_order": "none", "vCPU_hours": 0.41, "longest_run": "Our DFT code, r²SCAN+D3 relaxation (10 atoms, 432 k-points, 5 steps): 25 s on 16 vCPUs (AMD EPYC)"}, {"method": "r²SCAN+D4", "program": "our DFT code", "values": {"formation energy": -3.223}, "minus_measured": {"formation energy": -0.07}, "volume_above_measured_percent": -1.9, "magnetic_order": "none", "vCPU_hours": 0.47, "longest_run": "Our DFT code, r²SCAN+D4 single point (10 atoms, 6×6×6 k-mesh, spin-polarised, light settings): 38 s on 4 vCPUs (AMD EPYC)"}, {"method": "r²SCAN+rVV10", "program": "our DFT code", "notes": ["Its formation energy is from ω-Ti (space group P6/mmm, lower in r²SCAN+rVV10 than its usual form) and O₂ molecules."], "values": {"formation energy": -3.223, "cohesive energy": 6.9}, "minus_measured": {"formation energy": -0.07, "cohesive energy": 0.24}, "volume_above_measured_percent": -1.9, "magnetic_order": "none", "vCPU_hours": 0.51, "longest_run": "Our DFT code, r²SCAN+rVV10 single point (10 atoms, 6×6×6 k-mesh, spin-polarised, light settings): 32 s on 4 vCPUs (AMD EPYC)"}, {"method": "SCAN", "program": "VASP 6.6.1", "notes": ["Its formation energy is from ω-Ti (space group P6/mmm, ferrimagnetic in SCAN, unlike the real metal; SCAN puts this form 27 meV per atom lower than hcp Ti) and O₂ molecules."], "values": {"formation energy": -3.205}, "minus_measured": {"formation energy": -0.052}, "volume_above_measured_percent": -1.8, "magnetic_order": "none"}], "functionals with a Hubbard U": [{"method": "r²SCAN+U", "program": "our DFT code", "is_fitted_to_such_measurements": true, "notes": ["The reference energies of O₂, F₂, Cl₂ and each metal with a U, and most values of U, were fitted to measured formation enthalpies, which may have included this crystal's."], "values": {"formation energy": -3.134}, "minus_measured": {"formation energy": 0.019}, "volume_above_measured_percent": 3.8, "magnetic_order": "antiferromagnetic, undecided", "vCPU_hours": 19, "longest_run": "Our DFT code, r²SCAN+U relaxation (20 atoms, 98 k-points, spin-polarised, 18 steps): 11 min on 16 vCPUs (AMD EPYC)", "notes_on_the_results": {"notes": ["Its relaxed structure has space group C2/c, to within 0.1 Å."]}}], "hybrid functionals": [{"method": "HSE06", "program": "our DFT code", "values": {"formation energy": -3.062}, "minus_measured": {"formation energy": 0.091}, "volume_above_measured_percent": 0.9, "magnetic_order": "antiferromagnetic", "vCPU_hours": 27, "longest_run": "Our DFT code, HSE06 relaxation (20 atoms, 64 k-points, spin-polarised, 7 steps): 30 min on 16 vCPUs (AMD EPYC)", "notes_on_the_results": {"notes": ["Its formation energy is from ω-Ti (space group P6/mmm, ferrimagnetic in the lowest state that our search found in HSE06, unlike the real metal; HSE06 puts this form 38 meV per atom lower than hcp Ti) and O₂ molecules."]}}, {"method": "HSE06+D3", "program": "our DFT code", "values": {"formation energy": -3.076}, "minus_measured": {"formation energy": 0.077}, "volume_above_measured_percent": -1.9, "magnetic_order": "antiferromagnetic", "vCPU_hours": 21, "longest_run": "Our DFT code, HSE06+D3 relaxation (20 atoms, 64 k-points, spin-polarised, 8 steps): 34 min on 16 vCPUs (AMD EPYC)", "notes_on_the_results": {"notes": ["Its formation energy is from ω-Ti (space group P6/mmm, ferrimagnetic in the lowest state that our search found in HSE06+D3, unlike the real metal; HSE06+D3 puts this form 37 meV per atom lower than hcp Ti) and O₂ molecules."]}}, {"method": "HSEsol", "program": "our DFT code", "values": {"formation energy": -3.148}, "minus_measured": {"formation energy": 0.005}, "volume_above_measured_percent": -2.1, "magnetic_order": "antiferromagnetic", "vCPU_hours": 18, "longest_run": "Our DFT code, HSEsol relaxation (20 atoms, 64 k-points, spin-polarised, 6 steps): 21 min on 16 vCPUs (AMD EPYC)", "notes_on_the_results": {"notes": ["Its formation energy is from ω-Ti (space group P6/mmm, ferrimagnetic in the lowest state that our search found in HSEsol, unlike the real metal; HSEsol puts this form 27 meV per atom lower than hcp Ti) and O₂ molecules."]}}, {"method": "r²SCAN0", "program": "our DFT code", "values": {"formation energy": -3.307}, "minus_measured": {"formation energy": -0.154}, "volume_above_measured_percent": 1.4, "magnetic_order": "antiferromagnetic", "vCPU_hours": 46, "longest_run": "Our DFT code, r²SCAN0 relaxation (20 atoms, 64 k-points, spin-polarised, 12 steps): 96 min on 16 vCPUs (AMD EPYC)", "notes_on_the_results": {"notes": ["Its formation energy is from ω-Ti (space group P6/mmm, ferrimagnetic in the lowest state that our search found in r²SCAN0, unlike the real metal; r²SCAN0 puts this form 99 meV per atom lower than hcp Ti) and O₂ molecules."]}}]}, "without_a_value": [{"methods": ["r²SCAN-L in VASP"], "why": "Our set-up doesn't run it."}, {"methods": ["OFR2 in VASP"], "why": "Our set-up doesn't run it."}, {"methods": ["AFQMC on cohesion"], "why": "Our set-up doesn't run it: As it's set up here, AFQMC walks closed shells at one k-point, so it takes only an insulator without moments, and this crystal isn't one."}, {"methods": ["diffusion Monte Carlo on cohesion"], "why": "Our set-up doesn't run it: As it's set up here, diffusion Monte Carlo takes only an insulator without moments, and this crystal isn't one."}, {"methods": ["the RPA on formation and cohesion"], "why": "It gave no result. Started afresh, as the RPA's runs are, r²SCAN didn't reach the state that it was relaxed in. It gave up to 0.5 μB on an atom, and no gap."}]}